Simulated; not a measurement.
{"formula": "CuCl", "space_group": "F-43m", "property": "cell", "units": {"volume": "Å³ per atom", "a": "Å"}, "notes": ["The measured volume is a single paper's, mostly at room temperature, and other papers' can differ from it by 1 or 2%.", "A calculated cell leaves out zero-point and thermal expansion, unless its method names them.", "The starting structure is a measured one from the Crystallography Open Database, with 2 atoms in the primitive cell.", "A method without structure_from relaxed the crystal itself. Its time sums all of its runs on this crystal, with any search of magnetic orders. A method with structure_from starts from that ground state, whose runs its time leaves out, and so does one with relaxed_again_from, which then relaxes the crystal by its own method. Runs on elements and free atoms, which many crystals share, are mostly left out too. Machines differ, so like runs' times can differ severalfold. K-points are counted before symmetry."], "measured": [{"quantity": "volume", "value": 19.9, "conditions": "at an unlisted temperature", "source": "Hull and Keen, Physical Review B, 1994; COD 9013925"}, {"quantity": "a", "value": 5.42, "conditions": "at an unlisted temperature", "source": "Hull and Keen, Physical Review B, 1994; COD 9013925"}], "calculated": {"the local density approximation": [{"method": "LDA", "program": "our DFT code", "values": {"volume": 17.66, "a": 5.208}, "minus_measured": {"volume": -2.24, "a": -0.212}, "volume_above_measured_percent": -11.3, "vCPU_hours": 0.032, "longest_run": "Our DFT code, LDA single point (4 atoms, 256 k-points, spin-polarised, light settings): 12 s on 4 vCPUs (Intel Xeon)"}], "GGAs": [{"method": "AM05", "program": "VASP 6.6.1", "values": {"volume": 18.86, "a": 5.324}, "minus_measured": {"volume": -1.04, "a": -0.096}, "volume_above_measured_percent": -5.2}, {"method": "BLYP", "program": "our DFT code", "values": {"volume": 21.5, "a": 5.561}, "minus_measured": {"volume": 1.6, "a": 0.141}, "volume_above_measured_percent": 8.0, "vCPU_hours": 0.034, "longest_run": "Our DFT code, BLYP single point (4 atoms, 256 k-points, spin-polarised, light settings): 14 s on 4 vCPUs (Intel Xeon)"}, {"method": "PBE", "program": "VASP 6.6.1", "values": {"volume": 20.01, "a": 5.429}, "minus_measured": {"volume": 0.11, "a": 0.009}, "volume_above_measured_percent": 0.5}, {"method": "PBE", "program": "our DFT code", "values": {"volume": 19.94, "a": 5.423}, "minus_measured": {"volume": 0.04, "a": 0.003}, "volume_above_measured_percent": 0.2, "vCPU_hours": 0.046, "longest_run": "Our DFT code, PBE relaxation (2 atoms, 8×8×8 k-mesh, 5 steps): 12 s on 4 vCPUs (Intel Xeon)"}, {"method": "PBEsol", "program": "our DFT code", "values": {"volume": 18.5, "a": 5.29}, "minus_measured": {"volume": -1.4, "a": -0.13}, "volume_above_measured_percent": -7.0, "vCPU_hours": 0.019, "longest_run": "Our DFT code, PBEsol single point (4 atoms, 256 k-points, spin-polarised, light settings): 4 s on 4 vCPUs (AMD EPYC)"}, {"method": "PBEsol", "program": "VASP 6.6.1", "values": {"volume": 18.57, "a": 5.296}, "minus_measured": {"volume": -1.33, "a": -0.124}, "volume_above_measured_percent": -6.7}, {"method": "revPBE", "program": "our DFT code", "values": {"volume": 20.89, "a": 5.508}, "minus_measured": {"volume": 0.99, "a": 0.088}, "volume_above_measured_percent": 5.0, "vCPU_hours": 0.033, "longest_run": "Our DFT code, revPBE single point (4 atoms, 256 k-points, spin-polarised, light settings): 16 s on 4 vCPUs (Intel Xeon)"}, {"method": "RPBE", "program": "our DFT code", "values": {"volume": 21.28, "a": 5.542}, "minus_measured": {"volume": 1.38, "a": 0.122}, "volume_above_measured_percent": 6.9, "vCPU_hours": 0.026, "longest_run": "Our DFT code, RPBE relaxation (2 atoms, 8×8×8 k-mesh, 6 steps): 6 s on 4 vCPUs (Intel Xeon)"}], "GGAs with dispersion forces": [{"method": "BEEF-vdW", "program": "VASP 6.6.1", "values": {"volume": 20.91, "a": 5.51}, "minus_measured": {"volume": 1.01, "a": 0.09}, "volume_above_measured_percent": 5.1}, {"method": "optB86b-vdW", "program": "VASP 6.6.1", "values": {"volume": 19.33, "a": 5.368}, "minus_measured": {"volume": -0.57, "a": -0.052}, "volume_above_measured_percent": -2.9}, {"method": "optB88-vdW", "program": "VASP 6.6.1", "values": {"volume": 19.77, "a": 5.408}, "minus_measured": {"volume": -0.13, "a": -0.012}, "volume_above_measured_percent": -0.7}, {"method": "PBE+D3", "program": "our DFT code", "values": {"volume": 18.99, "a": 5.336}, "minus_measured": {"volume": -0.91, "a": -0.084}, "volume_above_measured_percent": -4.6, "vCPU_hours": 0.037, "longest_run": "Our DFT code, PBE+D3 relaxation (2 atoms, 8×8×8 k-mesh, 4 steps): 9 s on 4 vCPUs (Intel Xeon)"}, {"method": "rev-vdW-DF2", "program": "VASP 6.6.1", "values": {"volume": 19.46, "a": 5.379}, "minus_measured": {"volume": -0.44, "a": -0.041}, "volume_above_measured_percent": -2.2}, {"method": "revPBE+D3", "program": "our DFT code", "values": {"volume": 18.8, "a": 5.318}, "minus_measured": {"volume": -1.1, "a": -0.102}, "volume_above_measured_percent": -5.5, "vCPU_hours": 0.034, "longest_run": "Our DFT code, revPBE+D3 single point (4 atoms, 256 k-points, spin-polarised, light settings): 15 s on 4 vCPUs (Intel Xeon)"}, {"method": "rVV10", "program": "VASP 6.6.1", "values": {"volume": 20.04, "a": 5.433}, "minus_measured": {"volume": 0.14, "a": 0.013}, "volume_above_measured_percent": 0.7}, {"method": "vdW-DF-cx", "program": "VASP 6.6.1", "values": {"volume": 18.89, "a": 5.326}, "minus_measured": {"volume": -1.01, "a": -0.094}, "volume_above_measured_percent": -5.1}, {"method": "vdW-DF2", "program": "VASP 6.6.1", "values": {"volume": 22.1, "a": 5.613}, "minus_measured": {"volume": 2.2, "a": 0.193}, "volume_above_measured_percent": 11.1}, {"method": "vdW-DF3-opt2", "program": "VASP 6.6.1", "values": {"volume": 19.31, "a": 5.365}, "minus_measured": {"volume": -0.59, "a": -0.055}, "volume_above_measured_percent": -3.0}], "meta-GGAs": [{"method": "LAK", "program": "VASP 6.6.1", "values": {"volume": 20.5, "a": 5.474}, "minus_measured": {"volume": 0.6, "a": 0.054}, "volume_above_measured_percent": 3.0}, {"method": "MS2", "program": "VASP 6.6.1", "values": {"volume": 19.33, "a": 5.367}, "minus_measured": {"volume": -0.57, "a": -0.053}, "volume_above_measured_percent": -2.9}, {"method": "revTPSS", "program": "VASP 6.6.1", "values": {"volume": 19.36, "a": 5.37}, "minus_measured": {"volume": -0.54, "a": -0.05}, "volume_above_measured_percent": -2.7}, {"method": "r²SCAN", "program": "our DFT code", "values": {"volume": 19.22, "a": 5.357}, "minus_measured": {"volume": -0.68, "a": -0.063}, "volume_above_measured_percent": -3.5, "vCPU_hours": 0.034, "longest_run": "Our DFT code, r²SCAN single point (4 atoms, 256 k-points, spin-polarised, light settings): 10 s on 4 vCPUs (AMD EPYC)"}, {"method": "r²SCAN", "program": "VASP 6.6.1", "values": {"volume": 19.16, "a": 5.351}, "minus_measured": {"volume": -0.74, "a": -0.069}, "volume_above_measured_percent": -3.7}, {"method": "r²SCAN", "program": "ABINIT 10.8.3", "values": {"volume": 19.3, "a": 5.365}, "minus_measured": {"volume": -0.6, "a": -0.055}, "volume_above_measured_percent": -3.0}, {"method": "r²SCAN+D3", "program": "our DFT code", "values": {"volume": 18.84, "a": 5.321}, "minus_measured": {"volume": -1.06, "a": -0.099}, "volume_above_measured_percent": -5.4, "vCPU_hours": 0.04, "longest_run": "Our DFT code, r²SCAN+D3 single point (4 atoms, 108 k-points, spin-polarised, light settings): 18 s on 4 vCPUs (Intel Xeon)"}, {"method": "r²SCAN+D4", "program": "our DFT code", "values": {"volume": 18.94, "a": 5.331}, "minus_measured": {"volume": -0.96, "a": -0.089}, "volume_above_measured_percent": -4.8, "vCPU_hours": 0.022, "longest_run": "Our DFT code, r²SCAN+D4 single point (4 atoms, 108 k-points, spin-polarised, light settings): 6 s on 4 vCPUs (AMD EPYC)"}, {"method": "r²SCAN+rVV10", "program": "our DFT code", "values": {"volume": 18.86, "a": 5.324}, "minus_measured": {"volume": -1.04, "a": -0.096}, "volume_above_measured_percent": -5.2, "vCPU_hours": 0.056, "longest_run": "Our DFT code, r²SCAN+rVV10 single point (4 atoms, 256 k-points, spin-polarised, light settings): 23 s on 4 vCPUs (Intel Xeon)"}, {"method": "r²SCAN-L", "program": "VASP 6.6.1", "values": {"volume": 19.38, "a": 5.372}, "minus_measured": {"volume": -0.52, "a": -0.048}, "volume_above_measured_percent": -2.6}, {"method": "SCAN", "program": "VASP 6.6.1", "values": {"volume": 19.1, "a": 5.346}, "minus_measured": {"volume": -0.8, "a": -0.074}, "volume_above_measured_percent": -4.0}], "hybrid functionals": [{"method": "B3LYP", "program": "our DFT code", "values": {"volume": 21.32, "a": 5.545}, "minus_measured": {"volume": 1.42, "a": 0.125}, "volume_above_measured_percent": 7.1, "vCPU_hours": 0.38, "longest_run": "Our DFT code, B3LYP single point (2 atoms, 6×6×6 k-mesh, spin-polarised): 20 s on 16 vCPUs (Intel Xeon)"}, {"method": "HSE06", "program": "our DFT code", "values": {"volume": 20.2, "a": 5.447}, "minus_measured": {"volume": 0.3, "a": 0.027}, "volume_above_measured_percent": 1.5, "vCPU_hours": 0.39, "longest_run": "Our DFT code, HSE06 single point (2 atoms, 6×6×6 k-mesh): 30 s on 16 vCPUs (Intel Xeon)"}, {"method": "HSE06+D3", "program": "our DFT code", "values": {"volume": 19.16, "a": 5.351}, "minus_measured": {"volume": -0.74, "a": -0.069}, "volume_above_measured_percent": -3.8, "vCPU_hours": 0.36, "longest_run": "Our DFT code, HSE06+D3 relaxation (2 atoms, 6×6×6 k-mesh, 4 steps): 31 s on 16 vCPUs (Intel Xeon)"}, {"method": "HSEsol", "program": "our DFT code", "values": {"volume": 19.07, "a": 5.343}, "minus_measured": {"volume": -0.83, "a": -0.077}, "volume_above_measured_percent": -4.2, "vCPU_hours": 0.23, "longest_run": "Our DFT code, HSEsol relaxation (2 atoms, 6×6×6 k-mesh, 4 steps): 14 s on 16 vCPUs (Intel Xeon)"}, {"method": "PBE0", "program": "our DFT code", "values": {"volume": 20.14, "a": 5.441}, "minus_measured": {"volume": 0.24, "a": 0.021}, "volume_above_measured_percent": 1.2, "vCPU_hours": 0.89, "longest_run": "Our DFT code, PBE0 relaxation (2 atoms, 6×6×6 k-mesh, 5 steps): 2.5 min on 16 vCPUs (Intel Xeon)"}, {"method": "r²SCAN0", "program": "our DFT code", "values": {"volume": 19.7, "a": 5.402}, "minus_measured": {"volume": -0.2, "a": -0.018}, "volume_above_measured_percent": -1.0, "vCPU_hours": 0.5, "longest_run": "Our DFT code, r²SCAN0 relaxation (2 atoms, 6×6×6 k-mesh, 4 steps): 70 s on 16 vCPUs (Intel Xeon)"}, {"method": "r²SCANh", "program": "our DFT code", "values": {"volume": 19.41, "a": 5.375}, "minus_measured": {"volume": -0.49, "a": -0.045}, "volume_above_measured_percent": -2.5, "vCPU_hours": 0.39, "longest_run": "Our DFT code, r²SCANh relaxation (2 atoms, 6×6×6 k-mesh, 4 steps): 36 s on 16 vCPUs (Intel Xeon)"}], "quantum Monte Carlo and coupled clusters": [{"method": "AFQMC", "program": "Our DFT code; VASP 6.6.1", "structure_from": "r²SCAN", "calculation": "AFQMC on the volume", "qualified_as": {"volume": "in a supercell of 8 atoms, carried to the infinite crystal by the RPA"}, "uncertainty_of_the_calculation": {"volume": 0.42}, "notes": ["Our DFT code calculated the energy by auxiliary-field quantum Monte Carlo (AFQMC) at 17.39, 19.22 and 21.24 Å³ per atom, in a supercell of 8 atoms at one k-point, with a basis made from PBEsol's orbitals. VASP carried it to the infinite crystal by the random-phase approximation (RPA) on Hartree–Fock orbitals."], "values": {"volume": 19.68}, "minus_measured": {"volume": -0.22}}]}, "without_a_value": [{"methods": ["OFR2 in VASP"], "why": "Our set-up doesn't run it."}]}